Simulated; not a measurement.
{"formula": "FeCl2", "space_group": "R-3m", "property": "magnetic order and moments", "units": {"spin moment of Fe": "μB"}, "notes": ["A real order can be non-collinear, or repeat over a longer distance than any of the few arrangements that are calculated.", "An ordered moment that is measured by neutrons includes the orbital part, and in an antiferromagnet is lowered by zero-point fluctuations of the spins, while a calculated one is the spin within a sphere.", "An atom's calculated moment is the spin within a sphere whose radius is about 0.4 of its shortest bond. That isn't what is measured: in an ionic crystal it leaves out part of the ion's spin, a tenth in one test. So no difference from a measured moment is worked out.", "A calculated order is given here only by its sort, so an antiferromagnetic one may have another pattern than the measured one.", "A ground state's magnetic order is among collinear orders.", "A ground state's spin moment of Fe is of the spin within an atomic sphere.", "A hybrid's magnetic order is among a few collinear orders from r²SCAN's search.", "The starting structure is a calculated one from the Materials Project, with 3 atoms in the primitive cell.", "The ground states with a U are in r²SCAN+U+rVV10 (U = 2.5 eV on Fe) and PBE+U (U = 3.5 eV on Fe).", "Each ground state has the lowest of a few collinear magnetic orders, which needn't be the real crystal's.", "A method without structure_from relaxed the crystal itself. Its time sums all of its runs on this crystal, with any search of magnetic orders. A method with structure_from starts from that ground state, whose runs its time leaves out, and so does one with relaxed_again_from, which then relaxes the crystal by its own method. Runs on elements and free atoms, which many crystals share, are mostly left out too. Machines differ, so like runs' times can differ severalfold. K-points are counted before symmetry."], "notes_on_several_methods": [{"methods": ["LDA", "AM05", "BLYP", "PBE", "PBEsol", "revPBE", "RPBE", "BEEF-vdW", "optB86b-vdW", "optB88-vdW", "PBE+D3", "rev-vdW-DF2", "revPBE+D3", "rVV10", "vdW-DF-cx", "vdW-DF2", "vdW-DF3-opt2", "revTPSS", "r²SCAN in ABINIT 10.8.3"], "note": "The ground state's runs didn't search the filling of the open d or f shell, so a state of lower energy, perhaps with a gap, may have been missed."}], "caution": "Some of these results are doubtful; see the notes after them.", "measured": [{"quantity": "magnetic order", "value": "antiferromagnetic", "conditions": "with ferromagnetic layers stacked antiparallel along c, at low temperature", "source": "quoted by Pleimling and Selke, arXiv:cond-mat/9704065, 1997"}, {"quantity": "ordered moment of Fe", "value": 4.5, "source": "quoted by McGuire, arXiv:1704.08225, 2017"}], "calculated": {"the local density approximation": [{"method": "LDA", "program": "our DFT code", "values": {"magnetic order": "antiferromagnetic", "spin moment of Fe": 3.37}, "vCPU_hours": 0.51, "longest_run": "Our DFT code, LDA single point (12 atoms, 108 k-points, spin-polarised, light settings): 28 s on 4 vCPUs (Intel Xeon)"}], "GGAs": [{"method": "AM05", "program": "VASP 6.6.1", "qualified_as": {"magnetic order": "undecided"}, "caution": "Some of these results are doubtful; see the notes after them.", "values": {"magnetic order": "ferromagnetic", "spin moment of Fe": 3.45}}, {"method": "BLYP", "program": "our DFT code", "qualified_as": {"magnetic order": "undecided"}, "caution": "Some of these results are doubtful; see the notes after them.", "values": {"magnetic order": "ferromagnetic", "spin moment of Fe": 3.5}, "vCPU_hours": 2.8, "longest_run": "Our DFT code, BLYP relaxation, unconverged (3 atoms, 578 k-points, spin-polarised, 30 steps): 6.4 min on 4 vCPUs (Intel Xeon)"}, {"method": "PBE", "program": "VASP 6.6.1", "qualified_as": {"magnetic order": "undecided"}, "values": {"magnetic order": "ferromagnetic", "spin moment of Fe": 3.49}}, {"method": "PBE", "program": "our DFT code", "qualified_as": {"magnetic order": "undecided"}, "values": {"magnetic order": "antiferromagnetic", "spin moment of Fe": 3.49}, "vCPU_hours": 1.2, "longest_run": "Our DFT code, PBE relaxation (6 atoms, 1,600 k-points, spin-polarised, 7 steps): 2.2 min on 16 vCPUs (Intel Xeon)"}, {"method": "PBEsol", "program": "our DFT code", "caution": "Some of these results are doubtful; see the notes after them.", "values": {"magnetic order": "antiferromagnetic", "spin moment of Fe": 3.39}, "vCPU_hours": 3.3, "longest_run": "Our DFT code, PBEsol relaxation (12 atoms, 180 k-points, spin-polarised, 12 steps): 4.5 min on 16 vCPUs (Intel Xeon)", "notes_on_the_results": {"notes": ["The order that is lowest in the list ends 12.5 meV per Fe above this one. It seems to lack the change of structure that this one has. So that difference may be no coupling of the spins, and the pattern of the opposed spins is in doubt."]}}, {"method": "PBEsol", "program": "VASP 6.6.1", "values": {"magnetic order": "antiferromagnetic", "spin moment of Fe": 3.39}}, {"method": "revPBE", "program": "our DFT code", "qualified_as": {"magnetic order": "undecided"}, "caution": "Some of these results are doubtful; see the notes after them.", "values": {"magnetic order": "ferromagnetic", "spin moment of Fe": 3.52}, "vCPU_hours": 1.0, "longest_run": "Our DFT code, revPBE single point (12 atoms, 64 k-points, spin-polarised, light settings): 3.5 min on 4 vCPUs (Intel Xeon)"}, {"method": "RPBE", "program": "our DFT code", "qualified_as": {"magnetic order": "undecided"}, "caution": "Some of these results are doubtful; see the notes after them.", "values": {"magnetic order": "ferromagnetic", "spin moment of Fe": 3.53}, "vCPU_hours": 1.2, "longest_run": "Our DFT code, RPBE relaxation (3 atoms, 578 k-points, spin-polarised, 14 steps): 2.3 min on 4 vCPUs (Intel Xeon)"}], "GGAs with dispersion forces": [{"method": "BEEF-vdW", "program": "VASP 6.6.1", "qualified_as": {"magnetic order": "undecided"}, "values": {"magnetic order": "ferromagnetic", "spin moment of Fe": 3.53}}, {"method": "optB86b-vdW", "program": "VASP 6.6.1", "qualified_as": {"magnetic order": "undecided"}, "values": {"magnetic order": "antiferromagnetic", "spin moment of Fe": 3.46}}, {"method": "optB88-vdW", "program": "VASP 6.6.1", "qualified_as": {"magnetic order": "undecided"}, "values": {"magnetic order": "antiferromagnetic", "spin moment of Fe": 3.47}}, {"method": "PBE+D3", "program": "our DFT code", "qualified_as": {"magnetic order": "undecided"}, "caution": "Some of these results are doubtful; see the notes after them.", "values": {"magnetic order": "antiferromagnetic", "spin moment of Fe": 3.47}, "vCPU_hours": 2.1, "longest_run": "Our DFT code, PBE+D3 relaxation (12 atoms, 162 k-points, spin-polarised, 18 steps): 2.5 min on 16 vCPUs (AMD EPYC)"}, {"method": "rev-vdW-DF2", "program": "VASP 6.6.1", "qualified_as": {"magnetic order": "undecided"}, "values": {"magnetic order": "antiferromagnetic", "spin moment of Fe": 3.46}}, {"method": "revPBE+D3", "program": "our DFT code", "qualified_as": {"magnetic order": "undecided"}, "caution": "Some of these results are doubtful; see the notes after them.", "values": {"magnetic order": "antiferromagnetic", "spin moment of Fe": 3.48}, "vCPU_hours": 1.8, "longest_run": "Our DFT code, revPBE+D3 relaxation (12 atoms, 162 k-points, spin-polarised, 20 steps): 2.5 min on 16 vCPUs (AMD EPYC)"}, {"method": "rVV10", "program": "VASP 6.6.1", "qualified_as": {"magnetic order": "undecided"}, "values": {"magnetic order": "antiferromagnetic", "spin moment of Fe": 3.47}}, {"method": "vdW-DF-cx", "program": "VASP 6.6.1", "values": {"magnetic order": "antiferromagnetic", "spin moment of Fe": 3.41}}, {"method": "vdW-DF2", "program": "VASP 6.6.1", "qualified_as": {"magnetic order": "undecided"}, "values": {"magnetic order": "antiferromagnetic", "spin moment of Fe": 3.5}}, {"method": "vdW-DF3-opt2", "program": "VASP 6.6.1", "qualified_as": {"magnetic order": "undecided"}, "values": {"magnetic order": "antiferromagnetic", "spin moment of Fe": 3.45}}], "meta-GGAs": [{"method": "LAK", "program": "VASP 6.6.1", "qualified_as": {"magnetic order": "undecided"}, "values": {"magnetic order": "antiferromagnetic", "spin moment of Fe": 3.56}}, {"method": "MS2", "program": "VASP 6.6.1", "qualified_as": {"magnetic order": "undecided"}, "values": {"magnetic order": "antiferromagnetic", "spin moment of Fe": 3.51}}, {"method": "revTPSS", "program": "VASP 6.6.1", "qualified_as": {"magnetic order": "undecided"}, "caution": "Some of these results are doubtful; see the notes after them.", "values": {"magnetic order": "antiferromagnetic", "spin moment of Fe": 3.52}}, {"method": "r²SCAN", "program": "our DFT code", "qualified_as": {"magnetic order": "undecided"}, "values": {"magnetic order": "antiferromagnetic", "spin moment of Fe": 3.54}, "vCPU_hours": 1.6, "longest_run": "Our DFT code, r²SCAN relaxation (12 atoms, 72 k-points, spin-polarised, 15 steps): 94 s on 16 vCPUs (AMD EPYC)"}, {"method": "r²SCAN+D3", "program": "our DFT code", "qualified_as": {"magnetic order": "undecided"}, "caution": "Some of these results are doubtful; see the notes after them.", "values": {"magnetic order": "antiferromagnetic", "spin moment of Fe": 3.53}, "vCPU_hours": 2.2, "longest_run": "Our DFT code, r²SCAN+D3 relaxation (6 atoms, 432 k-points, spin-polarised, 11 steps): 2.6 min on 16 vCPUs (Intel Xeon)", "notes_on_the_results": {"notes": ["This order drops a symmetry axis through the Fe ions, whose partly filled d level can then take a filling of its orbitals that parallel spins may have missed. So its difference from parallel spins may not be a coupling of the spins and isn't counted as one, and the order is in doubt."]}}, {"method": "r²SCAN+D4", "program": "our DFT code", "qualified_as": {"magnetic order": "undecided"}, "caution": "Some of these results are doubtful; see the notes after them.", "values": {"magnetic order": "antiferromagnetic", "spin moment of Fe": 3.54}, "vCPU_hours": 2.7, "longest_run": "Our DFT code, r²SCAN+D4 relaxation (12 atoms, 72 k-points, spin-polarised, 15 steps): 3.6 min on 16 vCPUs (Intel Xeon)", "notes_on_the_results": {"notes": ["This order drops a symmetry axis through the Fe ions, whose partly filled d level can then take a filling of its orbitals that parallel spins may have missed. So its difference from parallel spins may not be a coupling of the spins and isn't counted as one, and the order is in doubt."]}}, {"method": "r²SCAN+rVV10", "program": "our DFT code", "qualified_as": {"magnetic order": "undecided"}, "caution": "Some of these results are doubtful; see the notes after them.", "values": {"magnetic order": "antiferromagnetic", "spin moment of Fe": 3.53}, "vCPU_hours": 1.9, "longest_run": "Our DFT code, r²SCAN+rVV10 relaxation (3 atoms, 578 k-points, spin-polarised, 11 steps): 86 s on 4 vCPUs (AMD EPYC)", "notes_on_the_results": {"notes": ["This order drops a symmetry axis through the Fe ions, whose partly filled d level can then take a filling of its orbitals that parallel spins may have missed. So its difference from parallel spins may not be a coupling of the spins and isn't counted as one, and the order is in doubt."]}}], "functionals with a Hubbard U": [{"method": "PBE+U", "program": "our DFT code", "values": {"magnetic order": "antiferromagnetic", "spin moment of Fe": 3.59}, "vCPU_hours": 6.4, "longest_run": "Our DFT code, PBE+U relaxation, stopped by an error (6 atoms, 256 k-points, spin-polarised, 30 steps): 19 min on 16 vCPUs (Intel Xeon)"}, {"method": "r²SCAN+U+rVV10", "program": "our DFT code", "values": {"magnetic order": "antiferromagnetic", "spin moment of Fe": 3.62}, "vCPU_hours": 2.6, "longest_run": "Our DFT code, r²SCAN+U+rVV10 relaxation (3 atoms, 192 k-points, spin-polarised, 29 steps): 10 min on 4 vCPUs (Intel Xeon)"}], "hybrid functionals": [{"method": "B3LYP", "program": "our DFT code", "qualified_as": {"magnetic order": "undecided"}, "caution": "Some of these results are doubtful; see the notes after them.", "values": {"magnetic order": "ferromagnetic", "spin moment of Fe": 3.58}, "vCPU_hours": 190, "longest_run": "Our DFT code, B3LYP relaxation, unfinished (12 atoms, 64 k-points, spin-polarised): 5.0 h on 16 vCPUs (Intel Xeon)"}, {"method": "HSE06", "program": "our DFT code", "qualified_as": {"magnetic order": "undecided"}, "values": {"magnetic order": "antiferromagnetic", "spin moment of Fe": 3.62}, "vCPU_hours": 36, "longest_run": "Our DFT code, HSE06 relaxation (12 atoms, 64 k-points, spin-polarised, 10 steps): 60 min on 16 vCPUs (Intel Xeon)"}, {"method": "HSE06+D3", "program": "our DFT code", "qualified_as": {"magnetic order": "undecided"}, "caution": "Some of these results are doubtful; see the notes after them.", "values": {"magnetic order": "antiferromagnetic", "spin moment of Fe": 3.6}, "vCPU_hours": 13, "longest_run": "Our DFT code, HSE06+D3 relaxation (12 atoms, 64 k-points, spin-polarised, 7 steps): 19 min on 16 vCPUs (AMD EPYC)"}, {"method": "HSEsol", "program": "our DFT code", "qualified_as": {"magnetic order": "undecided"}, "values": {"magnetic order": "antiferromagnetic", "spin moment of Fe": 3.59}, "vCPU_hours": 29, "longest_run": "Our DFT code, HSEsol relaxation (12 atoms, 64 k-points, spin-polarised, 9 steps): 66 min on 16 vCPUs (Intel Xeon)"}, {"method": "PBE0", "program": "our DFT code", "qualified_as": {"magnetic order": "undecided"}, "values": {"magnetic order": "antiferromagnetic", "spin moment of Fe": 3.62}, "vCPU_hours": 25, "longest_run": "Our DFT code, PBE0 relaxation (12 atoms, 64 k-points, spin-polarised, 10 steps): 38 min on 16 vCPUs (AMD EPYC)"}, {"method": "r²SCAN0", "program": "our DFT code", "qualified_as": {"magnetic order": "undecided"}, "values": {"magnetic order": "antiferromagnetic", "spin moment of Fe": 3.66}, "vCPU_hours": 18, "longest_run": "Our DFT code, r²SCAN0 relaxation (12 atoms, 64 k-points, spin-polarised, 5 steps): 26 min on 16 vCPUs (Intel Xeon)"}, {"method": "r²SCANh", "program": "our DFT code", "qualified_as": {"magnetic order": "undecided"}, "values": {"magnetic order": "antiferromagnetic", "spin moment of Fe": 3.6}, "vCPU_hours": 15, "longest_run": "Our DFT code, r²SCANh relaxation (12 atoms, 64 k-points, spin-polarised, 5 steps): 22 min on 16 vCPUs (Intel Xeon)"}]}, "without_a_value": [{"methods": ["r²SCAN in VASP", "r²SCAN-L in VASP"], "why": "It gave no result. The electrons settled in another state when the bands were calculated."}, {"methods": ["SCAN in VASP"], "why": "Our set-up doesn't run it."}, {"methods": ["OFR2 in VASP"], "why": "Our set-up doesn't run it."}], "notes_on_the_results": {"notes_on_several_methods": [{"methods": ["AM05", "BLYP", "revPBE", "revTPSS"], "note": "Its relaxation moved far from the starting structure, so its bonding may differ from the real crystal's."}, {"methods": ["AM05", "BLYP", "revPBE", "RPBE", "revTPSS", "B3LYP"], "note": "Its layers, chains or molecules are all but unbound in this functional, so its volume probably depends on where the relaxation stopped."}, {"methods": ["PBEsol", "vdW-DF-cx", "LAK", "MS2", "PBE+U", "r²SCAN+U+rVV10", "B3LYP"], "note": "Its relaxed structure has space group C2/m."}, {"methods": ["PBE+D3", "revPBE+D3", "r²SCAN+D3", "HSE06+D3"], "note": "D3's coefficients change steeply with this crystal's size, which may have given it a false cell, energy, modulus or magnetic order."}]}}